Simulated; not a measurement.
{"formula": "ZnTe", "space_group": "F-43m", "property": "heat capacity and entropy", "units": {"heat capacity": "J/(K·mol of atoms)", "standard entropy": "J/(K·mol of atoms)"}, "notes": ["A measured heat capacity is at constant pressure, and so tends to lie above one at constant volume. It also includes any share of the spins and of the conduction electrons.", "A measured entropy includes any share of the spins and of the conduction electrons, and what expansion adds, which a value at a fixed volume leaves out.", "The starting structure is a measured one from the Crystallography Open Database, with 2 atoms in the primitive cell.", "A method without structure_from relaxed the crystal itself. Its time sums all of its runs on this crystal, with any search of magnetic orders. A method with structure_from starts from that ground state, whose runs its time leaves out, and so does one with relaxed_again_from, which then relaxes the crystal by its own method. Runs on elements and free atoms, which many crystals share, are mostly left out too. Machines differ, so like runs' times can differ severalfold. K-points are counted before symmetry."], "measured": [{"quantity": "heat capacity", "value": 24.76, "conditions": "at 298.15 K, by adiabatic calorimetry", "source": "Gavrichev et al., The Journal of Chemical Thermodynamics, 2002"}, {"quantity": "standard entropy", "value": 40.97, "conditions": "at 298.15 K, by adiabatic calorimetry", "source": "Gavrichev et al., The Journal of Chemical Thermodynamics, 2002"}], "calculated": {"learned potentials": [{"method": "PET-MAD", "program": "the learned potential PET-MAD", "relaxed_again_from": "r²SCAN+rVV10", "calculation": "harmonic phonons in a learned potential", "qualified_as": {"heat capacity": "harmonic, at constant volume, on a structure that the potential relaxed and DFT didn't, at 298 K", "standard entropy": "harmonic, on a structure that the potential relaxed and DFT didn't, at 298 K"}, "values": {"heat capacity": 24.0, "standard entropy": 40.7}, "minus_measured": {"heat capacity": -0.8, "standard entropy": -0.3}, "vCPU_hours": 0.026, "longest_run": "phonopy, phonon spectrum and thermal properties from given force constants (2 atoms): 2 s on 4 vCPUs (AMD EPYC)"}, {"method": "PET-MAD, quasi-harmonic to first order, at constant pressure, on a structure that the potential relaxed and DFT didn't, at 300 K", "program": "the learned potential PET-MAD", "relaxed_again_from": "r²SCAN+rVV10", "calculation": "quasi-harmonic phonons in a learned potential", "values": {"heat capacity": 24.2}, "minus_measured": {"heat capacity": -0.6}, "vCPU_hours": 0.043, "longest_run": "The learned potential PET-MAD, relaxation, and quasi-harmonic phonons in supercells (2-atom unit cell): 31 s on 4 vCPUs (AMD EPYC)"}, {"method": "PET-OMAD", "program": "the learned potential PET-OMAD", "relaxed_again_from": "r²SCAN+rVV10", "calculation": "harmonic phonons in a learned potential", "qualified_as": {"heat capacity": "harmonic, at constant volume, on a structure that the potential relaxed and DFT didn't, at 298 K", "standard entropy": "harmonic, on a structure that the potential relaxed and DFT didn't, at 298 K"}, "values": {"heat capacity": 24.0, "standard entropy": 40.9}, "minus_measured": {"heat capacity": -0.8, "standard entropy": -0.1}, "vCPU_hours": 0.02, "longest_run": "phonopy, phonon dispersion from given force constants (2 atoms): 2 s on 4 vCPUs (AMD EPYC)"}, {"method": "PET-OMAD, quasi-harmonic to first order, at constant pressure, on a structure that the potential relaxed and DFT didn't, at 300 K", "program": "the learned potential PET-OMAD", "relaxed_again_from": "r²SCAN+rVV10", "calculation": "quasi-harmonic phonons in a learned potential", "values": {"heat capacity": 24.2}, "minus_measured": {"heat capacity": -0.6}, "vCPU_hours": 0.033, "longest_run": "The learned potential PET-OMAD, relaxation, and quasi-harmonic phonons in supercells (2-atom unit cell): 23 s on 4 vCPUs (AMD EPYC)"}, {"method": "PET-OMat", "program": "the learned potential PET-OMat", "relaxed_again_from": "r²SCAN+rVV10", "calculation": "harmonic phonons in a learned potential", "qualified_as": {"heat capacity": "harmonic, at constant volume, on a structure that the potential relaxed and DFT didn't, at 298 K", "standard entropy": "harmonic, on a structure that the potential relaxed and DFT didn't, at 298 K"}, "values": {"heat capacity": 24.2, "standard entropy": 43.3}, "minus_measured": {"heat capacity": -0.6, "standard entropy": 2.3}, "vCPU_hours": 0.018, "longest_run": "phonopy, phonon spectrum and thermal properties from given force constants (2 atoms): 2 s on 4 vCPUs (AMD EPYC)"}, {"method": "PET-OMat, quasi-harmonic to first order, at constant pressure, on a structure that the potential relaxed and DFT didn't, at 300 K", "program": "the learned potential PET-OMat", "relaxed_again_from": "r²SCAN+rVV10", "calculation": "quasi-harmonic phonons in a learned potential", "values": {"heat capacity": 24.3}, "minus_measured": {"heat capacity": -0.5}, "vCPU_hours": 0.037, "longest_run": "The learned potential PET-OMat, relaxation, and quasi-harmonic phonons in supercells (2-atom unit cell): 25 s on 4 vCPUs (AMD EPYC)"}], "GGAs": [{"method": "PBEsol, quasi-harmonic to first order, at constant pressure, with the electrons' part, if any, at 300 K, on the crystal relaxed again in that", "program": "The DFT code; the learned potential PET-OMAD; the learned potential PET-MAD; the learned potential PET-OMat", "relaxed_again_from": "r²SCAN+rVV10", "calculation": "quasi-harmonic phonons", "notes": ["Learned potentials only chose its wavevectors and screened its stability."], "values": {"heat capacity": 24.2}, "minus_measured": {"heat capacity": -0.6}, "vCPU_hours": 2.3, "longest_run": "PBEsol single point (12 atoms, 84 k-points): 80 s on 4 vCPUs (Intel Xeon)"}], "meta-GGAs": [{"method": "r²SCAN+rVV10, quasi-harmonic to first order, at constant pressure, with the electrons' part, if any, at 300 K", "program": "The DFT code; the learned potential PET-OMAD; the learned potential PET-MAD; the learned potential PET-OMat", "structure_from": "r²SCAN+rVV10", "calculation": "quasi-harmonic phonons", "notes": ["Learned potentials only chose its wavevectors and screened its stability."], "values": {"heat capacity": 24.2}, "minus_measured": {"heat capacity": -0.6}, "vCPU_hours": 20, "longest_run": "r²SCAN+rVV10 single point (8 atoms, 112 k-points): 5.2 min on 4 vCPUs (Intel Xeon)"}]}}